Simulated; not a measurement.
{"formula": "K3CdB5O10", "space_group": "P2_1/c", "property": "cell", "units": {"volume": "Å³ per atom", "a": "Å", "b": "Å", "c": "Å", "β": "degrees"}, "notes": ["The measured volume is a single paper's, mostly at room temperature, and other papers' can differ from it by 1 or 2%.", "A calculated cell leaves out zero-point and thermal expansion, unless its method names them.", "The starting structure is a measured one from the Crystallography Open Database, with 76 atoms in the primitive cell.", "The measured cell has been carried to the calculated one's setting, which needn't be its paper's.", "A method without structure_from relaxed the crystal itself. Its time sums all of its runs on this crystal, with any search of magnetic orders. A method with structure_from starts from that ground state, whose runs its time leaves out, and so does one with relaxed_again_from, which then relaxes the crystal by its own method. Runs on elements and free atoms, which many crystals share, are mostly left out too. Machines differ, so like runs' times can differ severalfold. K-points are counted before symmetry."], "caution": "Some of these results are doubtful; see the notes after them.", "measured": [{"quantity": "volume", "value": 13.75, "conditions": "at an unlisted temperature", "source": "Yu et al., Journal of Solid State Chemistry, 2011; COD 1563216"}, {"quantity": "a", "value": 7.671, "conditions": "at an unlisted temperature", "source": "Yu et al., Journal of Solid State Chemistry, 2011; COD 1563216"}, {"quantity": "b", "value": 19.177, "conditions": "at an unlisted temperature", "source": "Yu et al., Journal of Solid State Chemistry, 2011; COD 1563216"}, {"quantity": "c", "value": 8.287, "conditions": "at an unlisted temperature", "source": "Yu et al., Journal of Solid State Chemistry, 2011; COD 1563216"}, {"quantity": "β", "value": 120.98, "conditions": "at an unlisted temperature", "source": "Yu et al., Journal of Solid State Chemistry, 2011; COD 1563216"}], "calculated": {"the local density approximation": [{"method": "LDA", "program": "our DFT code", "caution": "Some of these results are doubtful; see the notes after them.", "values": {"volume": 12.65, "a": 7.323, "b": 18.386, "c": 8.264, "β": 120.21}, "minus_measured": {"volume": -1.1, "a": -0.348, "b": -0.791, "c": -0.023, "β": -0.77}, "volume_above_measured_percent": -8.0, "vCPU_hours": 0.86, "longest_run": "Our DFT code, LDA single point (76 atoms, 12 k-points, spin-polarised): 47 s on 16 vCPUs (AMD EPYC)"}], "GGAs": [{"method": "AM05", "program": "VASP 6.6.1", "caution": "Some of these results are doubtful; see the notes after them.", "values": {"volume": 14.73, "a": 7.811, "b": 19.484, "c": 8.5, "β": 120.1}, "minus_measured": {"volume": 0.98, "a": 0.14, "b": 0.307, "c": 0.213, "β": -0.88}, "volume_above_measured_percent": 7.1}, {"method": "BLYP", "program": "our DFT code", "caution": "Some of these results are doubtful; see the notes after them.", "values": {"volume": 15.49}, "minus_measured": {"volume": 1.74}, "volume_above_measured_percent": 12.7, "vCPU_hours": 0.95, "longest_run": "Our DFT code, BLYP single point with band energies (76 atoms, 10 k-points, bands at 15 k-points): 50 s on 16 vCPUs (Intel Xeon)"}, {"method": "PBE", "program": "VASP 6.6.1", "caution": "Some of these results are doubtful; see the notes after them.", "values": {"volume": 14.99, "a": 7.788, "b": 19.622, "c": 8.561, "β": 119.48}, "minus_measured": {"volume": 1.24, "a": 0.117, "b": 0.445, "c": 0.274, "β": -1.5}, "volume_above_measured_percent": 9.0}, {"method": "PBE", "program": "our DFT code", "caution": "Some of these results are doubtful; see the notes after them.", "values": {"volume": 14.99, "a": 7.782, "b": 19.613, "c": 8.568, "β": 119.41}, "minus_measured": {"volume": 1.24, "a": 0.111, "b": 0.436, "c": 0.281, "β": -1.57}, "volume_above_measured_percent": 9.0, "vCPU_hours": 0.64, "longest_run": "Our DFT code, PBE single point with band energies (76 atoms, 10 k-points, bands at 43 k-points): 38 s on 16 vCPUs (AMD EPYC)"}, {"method": "PBEsol", "program": "our DFT code", "caution": "Some of these results are doubtful; see the notes after them.", "values": {"volume": 14.23, "a": 7.565, "b": 19.291, "c": 8.434, "β": 118.52}, "minus_measured": {"volume": 0.48, "a": -0.106, "b": 0.114, "c": 0.147, "β": -2.46}, "volume_above_measured_percent": 3.5, "vCPU_hours": 0.68, "longest_run": "Our DFT code, PBEsol single point with band energies (76 atoms, 10 k-points, bands at 15 k-points): 41 s on 16 vCPUs (Intel Xeon)"}, {"method": "PBEsol", "program": "VASP 6.6.1", "caution": "Some of these results are doubtful; see the notes after them.", "values": {"volume": 14.23, "a": 7.561, "b": 19.304, "c": 8.43, "β": 118.49}, "minus_measured": {"volume": 0.48, "a": -0.11, "b": 0.127, "c": 0.143, "β": -2.49}, "volume_above_measured_percent": 3.5}, {"method": "revPBE", "program": "our DFT code", "caution": "Some of these results are doubtful; see the notes after them.", "values": {"volume": 15.78}, "minus_measured": {"volume": 2.03}, "volume_above_measured_percent": 14.8, "vCPU_hours": 0.86, "longest_run": "Our DFT code, revPBE single point with band energies (76 atoms, 10 k-points, bands at 55 k-points): 46 s on 16 vCPUs (AMD EPYC)"}, {"method": "RPBE", "program": "our DFT code", "caution": "Some of these results are doubtful; see the notes after them.", "values": {"volume": 15.91}, "minus_measured": {"volume": 2.16}, "volume_above_measured_percent": 15.7, "vCPU_hours": 1.1, "longest_run": "Our DFT code, RPBE single point with band energies (76 atoms, 10 k-points, bands at 55 k-points): 66 s on 16 vCPUs (AMD EPYC)"}], "GGAs with dispersion forces": [{"method": "BEEF-vdW", "program": "VASP 6.6.1", "values": {"volume": 14.84, "a": 7.753, "b": 19.713, "c": 8.498, "β": 119.7}, "minus_measured": {"volume": 1.09, "a": 0.082, "b": 0.536, "c": 0.211, "β": -1.28}, "volume_above_measured_percent": 7.9}, {"method": "optB86b-vdW", "program": "VASP 6.6.1", "values": {"volume": 13.43, "a": 7.52, "b": 18.771, "c": 8.38, "β": 120.4}, "minus_measured": {"volume": -0.32, "a": -0.151, "b": -0.406, "c": 0.093, "β": -0.58}, "volume_above_measured_percent": -2.4}, {"method": "optB88-vdW", "program": "VASP 6.6.1", "values": {"volume": 13.48, "a": 7.519, "b": 18.801, "c": 8.39, "β": 120.28}, "minus_measured": {"volume": -0.27, "a": -0.152, "b": -0.376, "c": 0.103, "β": -0.7}, "volume_above_measured_percent": -2.0}, {"method": "PBE+D3", "program": "our DFT code", "values": {"volume": 14.04, "a": 7.552, "b": 19.245, "c": 8.411, "β": 119.18}, "minus_measured": {"volume": 0.29, "a": -0.119, "b": 0.068, "c": 0.124, "β": -1.8}, "volume_above_measured_percent": 2.1, "vCPU_hours": 0.72, "longest_run": "Our DFT code, PBE+D3 single point with band energies (76 atoms, 10 k-points, bands at 43 k-points): 34 s on 16 vCPUs (AMD EPYC)"}, {"method": "rev-vdW-DF2", "program": "VASP 6.6.1", "values": {"volume": 13.69, "a": 7.526, "b": 19.012, "c": 8.376, "β": 119.74}, "minus_measured": {"volume": -0.06, "a": -0.145, "b": -0.165, "c": 0.089, "β": -1.24}, "volume_above_measured_percent": -0.4}, {"method": "revPBE+D3", "program": "our DFT code", "values": {"volume": 14.1, "a": 7.616, "b": 19.23, "c": 8.429, "β": 119.79}, "minus_measured": {"volume": 0.35, "a": -0.055, "b": 0.053, "c": 0.142, "β": -1.19}, "volume_above_measured_percent": 2.5, "vCPU_hours": 1.0, "longest_run": "Our DFT code, revPBE+D3 single point with band energies (76 atoms, 10 k-points, bands at 43 k-points): 1.8 min on 16 vCPUs (AMD EPYC)"}, {"method": "rVV10", "program": "VASP 6.6.1", "values": {"volume": 13.58, "a": 7.527, "b": 18.827, "c": 8.431, "β": 120.23}, "minus_measured": {"volume": -0.17, "a": -0.144, "b": -0.35, "c": 0.144, "β": -0.75}, "volume_above_measured_percent": -1.2}, {"method": "vdW-DF-cx", "program": "VASP 6.6.1", "values": {"volume": 13.7, "a": 7.54, "b": 19.031, "c": 8.364, "β": 119.81}, "minus_measured": {"volume": -0.05, "a": -0.131, "b": -0.146, "c": 0.077, "β": -1.17}, "volume_above_measured_percent": -0.4}, {"method": "vdW-DF2", "program": "VASP 6.6.1", "values": {"volume": 14.44, "a": 7.656, "b": 19.392, "c": 8.505, "β": 119.64}, "minus_measured": {"volume": 0.69, "a": -0.015, "b": 0.215, "c": 0.218, "β": -1.34}, "volume_above_measured_percent": 5.0}, {"method": "vdW-DF3-opt2", "program": "VASP 6.6.1", "values": {"volume": 13.4, "a": 7.489, "b": 18.786, "c": 8.373, "β": 120.14}, "minus_measured": {"volume": -0.35, "a": -0.182, "b": -0.391, "c": 0.086, "β": -0.84}, "volume_above_measured_percent": -2.5}], "meta-GGAs": [{"method": "LAK", "program": "VASP 6.6.1", "values": {"volume": 13.44, "a": 7.527, "b": 18.764, "c": 8.402, "β": 120.58}, "minus_measured": {"volume": -0.31, "a": -0.144, "b": -0.413, "c": 0.115, "β": -0.4}, "volume_above_measured_percent": -2.3}, {"method": "MS2", "program": "VASP 6.6.1", "values": {"volume": 14.15, "a": 7.549, "b": 19.413, "c": 8.372, "β": 118.77}, "minus_measured": {"volume": 0.4, "a": -0.122, "b": 0.236, "c": 0.085, "β": -2.21}, "volume_above_measured_percent": 2.9}, {"method": "revTPSS", "program": "VASP 6.6.1", "caution": "Some of these results are doubtful; see the notes after them.", "values": {"volume": 14.74, "a": 7.651, "b": 19.587, "c": 8.495, "β": 118.4}, "minus_measured": {"volume": 0.99, "a": -0.02, "b": 0.41, "c": 0.208, "β": -2.58}, "volume_above_measured_percent": 7.2}, {"method": "r²SCAN", "program": "our DFT code", "values": {"volume": 13.47, "a": 7.563, "b": 18.825, "c": 8.364, "β": 120.75}, "minus_measured": {"volume": -0.28, "a": -0.108, "b": -0.352, "c": 0.077, "β": -0.23}, "volume_above_measured_percent": -2.1, "vCPU_hours": 0.89, "longest_run": "Our DFT code, r²SCAN relaxation (76 atoms, 10 k-points, 10 steps): 77 s on 16 vCPUs (Intel Xeon)"}, {"method": "r²SCAN", "program": "VASP 6.6.1", "values": {"volume": 13.72, "a": 7.572, "b": 19.115, "c": 8.327, "β": 120.09}, "minus_measured": {"volume": -0.03, "a": -0.099, "b": -0.062, "c": 0.04, "β": -0.89}, "volume_above_measured_percent": -0.2}, {"method": "r²SCAN+D3", "program": "our DFT code", "values": {"volume": 13.18, "a": 7.506, "b": 18.626, "c": 8.341, "β": 120.82}, "minus_measured": {"volume": -0.57, "a": -0.165, "b": -0.551, "c": 0.054, "β": -0.16}, "volume_above_measured_percent": -4.2, "vCPU_hours": 0.85, "longest_run": "Our DFT code, r²SCAN+D3 single point with band energies (76 atoms, 10 k-points, bands at 43 k-points): 49 s on 16 vCPUs (AMD EPYC)"}, {"method": "r²SCAN+D4", "program": "our DFT code", "values": {"volume": 13.27, "a": 7.532, "b": 18.696, "c": 8.345, "β": 120.88}, "minus_measured": {"volume": -0.48, "a": -0.139, "b": -0.481, "c": 0.058, "β": -0.1}, "volume_above_measured_percent": -3.5, "vCPU_hours": 1.1, "longest_run": "Our DFT code, r²SCAN+D4 relaxation (76 atoms, 10 k-points, 9 steps): 83 s on 16 vCPUs (AMD EPYC)"}, {"method": "r²SCAN+rVV10", "program": "our DFT code", "caution": "Some of these results are doubtful; see the notes after them.", "values": {"volume": 13.12, "a": 7.503, "b": 18.582, "c": 8.333, "β": 120.9}, "minus_measured": {"volume": -0.63, "a": -0.168, "b": -0.595, "c": 0.046, "β": -0.08}, "volume_above_measured_percent": -4.6, "vCPU_hours": 0.96, "longest_run": "Our DFT code, r²SCAN+rVV10 single point with band energies (76 atoms, 10 k-points, bands at 43 k-points): 88 s on 16 vCPUs (Intel Xeon)"}, {"method": "SCAN", "program": "VASP 6.6.1", "values": {"volume": 13.59, "a": 7.56, "b": 19.027, "c": 8.302, "β": 120.15}, "minus_measured": {"volume": -0.16, "a": -0.111, "b": -0.15, "c": 0.015, "β": -0.83}, "volume_above_measured_percent": -1.2}], "hybrid functionals": [{"method": "B3LYP", "program": "our DFT code", "caution": "Some of these results are doubtful; see the notes after them.", "values": {"volume": 14.95, "a": 7.833, "b": 19.58, "c": 8.565, "β": 120.15}, "minus_measured": {"volume": 1.2, "a": 0.162, "b": 0.403, "c": 0.278, "β": -0.83}, "volume_above_measured_percent": 8.7, "vCPU_hours": 3.9, "longest_run": "Our DFT code, B3LYP relaxation (76 atoms, 4 k-points, 10 steps): 3.1 min on 32 vCPUs (AMD EPYC)"}, {"method": "HSE06", "program": "our DFT code", "caution": "Some of these results are doubtful; see the notes after them.", "values": {"volume": 14.57, "a": 7.687, "b": 19.475, "c": 8.478, "β": 119.27}, "minus_measured": {"volume": 0.82, "a": 0.016, "b": 0.298, "c": 0.191, "β": -1.71}, "volume_above_measured_percent": 5.9, "vCPU_hours": 3.4, "longest_run": "Our DFT code, HSE06 relaxation (76 atoms, 4 k-points, 10 steps): 2.4 min on 32 vCPUs (AMD EPYC)"}, {"method": "HSE06+D3", "program": "our DFT code", "values": {"volume": 13.24, "a": 7.474, "b": 18.75, "c": 8.309, "β": 120.23}, "minus_measured": {"volume": -0.51, "a": -0.197, "b": -0.427, "c": 0.022, "β": -0.75}, "volume_above_measured_percent": -3.8, "vCPU_hours": 2.7, "longest_run": "Our DFT code, r²SCAN+rVV10 single point with band energies (76 atoms, 10 k-points, bands at 43 k-points): 2.3 min on 16 vCPUs (AMD EPYC)"}, {"method": "HSEsol", "program": "our DFT code", "caution": "Some of these results are doubtful; see the notes after them.", "values": {"volume": 14.01, "a": 7.53, "b": 19.232, "c": 8.381, "β": 118.68}, "minus_measured": {"volume": 0.26, "a": -0.141, "b": 0.055, "c": 0.094, "β": -2.3}, "volume_above_measured_percent": 1.9, "vCPU_hours": 40, "longest_run": "Our DFT code, HSEsol relaxation (76 atoms, 4 k-points, 20 steps): 66 min on 32 vCPUs (Intel Xeon)"}, {"method": "PBE0", "program": "our DFT code", "caution": "Some of these results are doubtful; see the notes after them.", "values": {"volume": 14.54, "a": 7.677, "b": 19.463, "c": 8.474, "β": 119.2}, "minus_measured": {"volume": 0.79, "a": 0.006, "b": 0.286, "c": 0.187, "β": -1.78}, "volume_above_measured_percent": 5.7, "vCPU_hours": 2.8, "longest_run": "Our DFT code, PBE0 relaxation (76 atoms, 4 k-points, 10 steps): 1.8 min on 32 vCPUs (AMD EPYC)"}, {"method": "r²SCAN0", "program": "our DFT code", "values": {"volume": 13.32, "a": 7.538, "b": 18.771, "c": 8.327, "β": 120.75}, "minus_measured": {"volume": -0.43, "a": -0.133, "b": -0.406, "c": 0.04, "β": -0.23}, "volume_above_measured_percent": -3.1, "vCPU_hours": 3.2, "longest_run": "Our DFT code, r²SCAN0 relaxation (76 atoms, 4 k-points, 6 steps): 2.3 min on 32 vCPUs (AMD EPYC)"}, {"method": "r²SCANh", "program": "our DFT code", "values": {"volume": 13.4, "a": 7.55, "b": 18.803, "c": 8.348, "β": 120.74}, "minus_measured": {"volume": -0.35, "a": -0.121, "b": -0.374, "c": 0.061, "β": -0.24}, "volume_above_measured_percent": -2.5, "vCPU_hours": 2.3, "longest_run": "Our DFT code, r²SCANh relaxation (76 atoms, 4 k-points, 5 steps): 83 s on 32 vCPUs (AMD EPYC)"}]}, "without_a_value": [{"methods": ["HSE06 in VASP"], "why": "It gave no result. It was stopped before it finished."}, {"methods": ["r²SCAN in ABINIT"], "why": "It gave no result. Our own script stopped ABINIT's run of band energies, because its log had been silent for 30 minutes. But ABINIT logs only the first k-point of such a run, so it was probably still working. That is listed as an error, though the stop was ours."}, {"methods": ["r²SCAN-L in VASP"], "why": "Our set-up doesn't run it."}, {"methods": ["OFR2 in VASP"], "why": "Our set-up doesn't run it."}], "notes_on_the_results": {"notes_on_several_methods": [{"methods": ["LDA", "AM05", "BLYP", "PBE", "PBEsol", "revPBE", "RPBE", "revTPSS", "r²SCAN+rVV10", "B3LYP", "HSE06", "HSEsol", "PBE0"], "note": "Its relaxation moved far from the starting structure, so its bonding may differ from the real crystal's."}]}}